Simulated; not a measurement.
{"formula": "Co2TiSn", "space_group": "Fm-3m", "property": "magnetic order and moments", "units": {"net spin moment": "μB per formula unit"}, "notes": ["A real order can be non-collinear, or repeat over a longer distance than any of the few arrangements that are calculated.", "A measured moment includes the orbital part, which a calculation without spin–orbit coupling leaves out.", "The measured volume is a single paper's, mostly at room temperature, and other papers' can differ from it by 1 or 2%.", "A ground state's magnetic order is among collinear orders.", "A ground state's net spin moment is of the spins alone.", "A hybrid's magnetic order is among a few collinear orders from r²SCAN's search.", "The starting structure is a measured one from the Crystallography Open Database, with 4 atoms in the primitive cell.", "Each ground state has the lowest of a few collinear magnetic orders, which needn't be the real crystal's.", "A method without structure_from relaxed the crystal itself. Its time sums all of its runs on this crystal, with any search of magnetic orders. A method with structure_from starts from that ground state, whose runs its time leaves out, and so does one with relaxed_again_from, which then relaxes the crystal by its own method. Runs on elements and free atoms, which many crystals share, are mostly left out too. Machines differ, so like runs' times can differ severalfold. K-points are counted before symmetry."], "measured": [{"quantity": "magnetic order", "value": "ferromagnetic", "conditions": "down to 5 K, by SQUID magnetometry, on a polycrystal", "source": "Majumdar et al., arXiv:cond-mat/0506126, 2005"}, {"quantity": "net moment", "value": 1.97, "conditions": "at 5 K, by SQUID magnetometry, on a polycrystal", "source": "Barth et al., arXiv:0907.3562, 2009"}], "calculated": {"the local density approximation": [{"method": "LDA", "program": "our DFT code", "values": {"magnetic order": "ferromagnetic", "net spin moment": 1.7}, "minus_measured": {"net spin moment": -0.27}, "volume_above_measured_percent": -6.7, "vCPU_hours": 0.87, "longest_run": "Our DFT code, LDA single point (16 atoms, 1,024 k-points, spin-polarised): 95 s on 16 vCPUs (Intel Xeon)"}], "GGAs": [{"method": "AM05", "program": "VASP 6.6.1", "values": {"magnetic order": "ferromagnetic", "net spin moment": 1.95}, "minus_measured": {"net spin moment": -0.02}, "volume_above_measured_percent": -3.9}, {"method": "BLYP", "program": "our DFT code", "values": {"magnetic order": "ferromagnetic", "net spin moment": 2.0}, "minus_measured": {"net spin moment": 0.03}, "volume_above_measured_percent": 5.1, "vCPU_hours": 0.12, "longest_run": "Our DFT code, BLYP relaxation (8 atoms, 288 k-points, spin-polarised, 7 steps): 15 s on 4 vCPUs (AMD EPYC)"}, {"method": "PBE", "program": "VASP 6.6.1", "values": {"magnetic order": "ferromagnetic", "net spin moment": 2.0}, "minus_measured": {"net spin moment": 0.03}, "volume_above_measured_percent": 0.7}, {"method": "PBE", "program": "our DFT code", "values": {"magnetic order": "ferromagnetic", "net spin moment": 2.0}, "minus_measured": {"net spin moment": 0.03}, "volume_above_measured_percent": 0.7, "vCPU_hours": 0.36, "longest_run": "Our DFT code, PBE relaxation (16 atoms, 243 k-points, spin-polarised, 7 steps): 49 s on 16 vCPUs (Intel Xeon)"}, {"method": "PBEsol", "program": "our DFT code", "values": {"magnetic order": "ferromagnetic", "net spin moment": 1.99}, "minus_measured": {"net spin moment": 0.02}, "volume_above_measured_percent": -3.4, "vCPU_hours": 0.29, "longest_run": "Our DFT code, PBEsol relaxation (16 atoms, 243 k-points, spin-polarised, 5 steps): 30 s on 16 vCPUs (Intel Xeon)"}, {"method": "PBEsol", "program": "VASP 6.6.1", "values": {"magnetic order": "ferromagnetic", "net spin moment": 2.0}, "minus_measured": {"net spin moment": 0.03}, "volume_above_measured_percent": -3.4}, {"method": "revPBE", "program": "our DFT code", "values": {"magnetic order": "ferromagnetic", "net spin moment": 2.0}, "minus_measured": {"net spin moment": 0.03}, "volume_above_measured_percent": 2.6, "vCPU_hours": 0.12, "longest_run": "Our DFT code, revPBE relaxation (8 atoms, 360 k-points, spin-polarised, 7 steps): 16 s on 4 vCPUs (AMD EPYC)"}, {"method": "RPBE", "program": "our DFT code", "values": {"magnetic order": "ferromagnetic", "net spin moment": 2.0}, "minus_measured": {"net spin moment": 0.03}, "volume_above_measured_percent": 3.3, "vCPU_hours": 0.12, "longest_run": "Our DFT code, RPBE relaxation (8 atoms, 360 k-points, spin-polarised, 7 steps): 15 s on 4 vCPUs (AMD EPYC)"}], "GGAs with dispersion forces": [{"method": "BEEF-vdW", "program": "VASP 6.6.1", "values": {"magnetic order": "ferromagnetic", "net spin moment": 2.0}, "minus_measured": {"net spin moment": 0.03}, "volume_above_measured_percent": 1.7}, {"method": "optB86b-vdW", "program": "VASP 6.6.1", "values": {"magnetic order": "ferromagnetic", "net spin moment": 2.0}, "minus_measured": {"net spin moment": 0.03}, "volume_above_measured_percent": -1.7}, {"method": "optB88-vdW", "program": "VASP 6.6.1", "values": {"magnetic order": "ferromagnetic", "net spin moment": 2.0}, "minus_measured": {"net spin moment": 0.03}, "volume_above_measured_percent": 0.0}, {"method": "PBE+D3", "program": "our DFT code", "values": {"magnetic order": "ferromagnetic", "net spin moment": 2.0}, "minus_measured": {"net spin moment": 0.03}, "volume_above_measured_percent": -2.9, "vCPU_hours": 0.21, "longest_run": "Our DFT code, PBE+D3 single point (16 atoms, 392 k-points, spin-polarised): 31 s on 4 vCPUs (AMD EPYC)"}, {"method": "rev-vdW-DF2", "program": "VASP 6.6.1", "values": {"magnetic order": "ferromagnetic", "net spin moment": 2.0}, "minus_measured": {"net spin moment": 0.03}, "volume_above_measured_percent": -1.4}, {"method": "revPBE+D3", "program": "our DFT code", "values": {"magnetic order": "ferromagnetic", "net spin moment": 2.0}, "minus_measured": {"net spin moment": 0.03}, "volume_above_measured_percent": -4.3, "vCPU_hours": 0.33, "longest_run": "Our DFT code, revPBE+D3 relaxation (16 atoms, 196 k-points, spin-polarised, 7 steps): 36 s on 16 vCPUs (Intel Xeon)"}, {"method": "rVV10", "program": "VASP 6.6.1", "values": {"magnetic order": "ferromagnetic", "net spin moment": 2.0}, "minus_measured": {"net spin moment": 0.03}, "volume_above_measured_percent": 2.0}, {"method": "vdW-DF-cx", "program": "VASP 6.6.1", "values": {"magnetic order": "ferromagnetic", "net spin moment": 2.0}, "minus_measured": {"net spin moment": 0.03}, "volume_above_measured_percent": -2.9}, {"method": "vdW-DF2", "program": "VASP 6.6.1", "values": {"magnetic order": "ferromagnetic", "net spin moment": 2.0}, "minus_measured": {"net spin moment": 0.03}, "volume_above_measured_percent": 7.5}, {"method": "vdW-DF3-opt2", "program": "VASP 6.6.1", "values": {"magnetic order": "ferromagnetic", "net spin moment": 2.0}, "minus_measured": {"net spin moment": 0.03}, "volume_above_measured_percent": -1.8}], "meta-GGAs": [{"method": "LAK", "program": "VASP 6.6.1", "values": {"magnetic order": "ferrimagnetic", "net spin moment": 2.0}, "minus_measured": {"net spin moment": 0.03}, "volume_above_measured_percent": 5.0}, {"method": "r²SCAN", "program": "our DFT code", "values": {"magnetic order": "ferromagnetic", "net spin moment": 2.0}, "minus_measured": {"net spin moment": 0.03}, "volume_above_measured_percent": -1.0, "vCPU_hours": 0.85, "longest_run": "Our DFT code, r²SCAN relaxation (16 atoms, 243 k-points, spin-polarised, 6 steps): 54 s on 16 vCPUs (Intel Xeon)"}, {"method": "r²SCAN", "program": "VASP 6.6.1", "values": {"magnetic order": "ferromagnetic", "net spin moment": 2.0}, "minus_measured": {"net spin moment": 0.03}, "volume_above_measured_percent": -1.0}, {"method": "r²SCAN", "program": "ABINIT 10.8.3", "values": {"magnetic order": "ferromagnetic", "net spin moment": 2.0}, "minus_measured": {"net spin moment": 0.03}, "volume_above_measured_percent": -0.6}, {"method": "r²SCAN+D3", "program": "our DFT code", "values": {"magnetic order": "ferromagnetic", "net spin moment": 2.0}, "minus_measured": {"net spin moment": 0.03}, "volume_above_measured_percent": -2.6, "vCPU_hours": 0.28, "longest_run": "Our DFT code, r²SCAN+D3 single point (8 atoms, 864 k-points, spin-polarised): 15 s on 4 vCPUs (AMD EPYC)"}, {"method": "r²SCAN+D4", "program": "our DFT code", "values": {"magnetic order": "ferromagnetic", "net spin moment": 2.0}, "minus_measured": {"net spin moment": 0.03}, "volume_above_measured_percent": -1.8, "vCPU_hours": 0.4, "longest_run": "Our DFT code, r²SCAN+D4 relaxation (8 atoms, 768 k-points, spin-polarised, 5 steps): 22 s on 16 vCPUs (Intel Xeon)"}, {"method": "r²SCAN+rVV10", "program": "our DFT code", "values": {"magnetic order": "ferromagnetic", "net spin moment": 2.0}, "minus_measured": {"net spin moment": 0.03}, "volume_above_measured_percent": -1.9, "vCPU_hours": 0.55, "longest_run": "Our DFT code, r²SCAN+rVV10 relaxation (8 atoms, 768 k-points, spin-polarised, 5 steps): 23 s on 16 vCPUs (Intel Xeon)"}], "hybrid functionals": [{"method": "B3LYP", "program": "our DFT code", "notes": ["In a magnetic alloy or element, B3LYP has several states of the d orbitals, and one of lower symmetry may lie below this one. In our tests in HSE06 one did in four of eight such metals, by 0.04 to 0.21 eV per atom. Opposed spins can themselves lower the symmetry and reach such a state, so the difference between the two orders may be off by as much."], "values": {"magnetic order": "ferrimagnetic", "net spin moment": 2.0}, "minus_measured": {"net spin moment": 0.03}, "volume_above_measured_percent": 3.3, "vCPU_hours": 8.3, "longest_run": "Our DFT code, B3LYP relaxation (8 atoms, 216 k-points, spin-polarised, 4 steps): 8.1 min on 16 vCPUs (AMD EPYC)"}, {"method": "HSE06", "program": "our DFT code", "qualified_as": {"magnetic order": "its energy against the other sort of order wasn't established"}, "values": {"magnetic order": "ferrimagnetic", "net spin moment": 2.02}, "minus_measured": {"net spin moment": 0.05}, "volume_above_measured_percent": 0.8, "vCPU_hours": 4.7, "longest_run": "Our DFT code, HSE06 single point (8 atoms, 216 k-points, spin-polarised): 4.3 min on 16 vCPUs (Intel Xeon)"}, {"method": "HSE06+D3", "program": "our DFT code", "qualified_as": {"magnetic order": "its energy against the other sort of order wasn't established"}, "values": {"magnetic order": "ferromagnetic", "net spin moment": 2.0}, "minus_measured": {"net spin moment": 0.03}, "volume_above_measured_percent": -4.4, "vCPU_hours": 5.1, "longest_run": "Our DFT code, HSE06+D3 relaxation (4 atoms, 432 k-points, spin-polarised, 4 steps): 4.2 min on 16 vCPUs (Intel Xeon)"}, {"method": "HSEsol", "program": "our DFT code", "qualified_as": {"magnetic order": "its energy against the other sort of order wasn't established"}, "values": {"magnetic order": "ferrimagnetic", "net spin moment": 2.0}, "minus_measured": {"net spin moment": 0.03}, "volume_above_measured_percent": -2.8, "vCPU_hours": 5.0, "longest_run": "Our DFT code, HSEsol single point (8 atoms, 216 k-points, spin-polarised): 3.7 min on 16 vCPUs (AMD EPYC)"}, {"method": "PBE0", "program": "our DFT code", "qualified_as": {"magnetic order": "its energy against the other sort of order wasn't established"}, "values": {"magnetic order": "ferrimagnetic", "net spin moment": 2.0}, "minus_measured": {"net spin moment": 0.03}, "volume_above_measured_percent": 0.4, "vCPU_hours": 11, "longest_run": "Our DFT code, PBE0 single point (8 atoms, 216 k-points, spin-polarised): 16 min on 16 vCPUs (Intel Xeon)"}, {"method": "r²SCAN0", "program": "our DFT code", "qualified_as": {"magnetic order": "its energy against the other sort of order wasn't established"}, "values": {"magnetic order": "ferrimagnetic", "net spin moment": 2.04}, "minus_measured": {"net spin moment": 0.07}, "volume_above_measured_percent": 1.5, "vCPU_hours": 14, "longest_run": "Our DFT code, r²SCAN0 relaxation (8 atoms, 216 k-points, spin-polarised, 4 steps): 11 min on 16 vCPUs (AMD EPYC)"}, {"method": "r²SCANh", "program": "our DFT code", "notes": ["In a magnetic alloy or element, r²SCANh has several states of the d orbitals, and one of lower symmetry may lie below this one. In our tests in HSE06 one did in four of eight such metals, by 0.04 to 0.21 eV per atom. Opposed spins can themselves lower the symmetry and reach such a state, so the difference between the two orders may be off by as much."], "values": {"magnetic order": "ferromagnetic", "net spin moment": 2.0}, "minus_measured": {"net spin moment": 0.03}, "volume_above_measured_percent": -0.5, "vCPU_hours": 7.1, "longest_run": "Our DFT code, r²SCANh relaxation (8 atoms, 216 k-points, spin-polarised, 4 steps): 5.3 min on 16 vCPUs (AMD EPYC)"}]}, "without_a_value": [{"methods": ["PBE+U in our DFT code"], "why": "Our set-up doesn't run it: PBE+U's Hubbard U and elements' energies were fitted to oxides, and don't hold in an alloy."}, {"methods": ["SCAN in VASP"], "why": "Our set-up doesn't run it."}, {"methods": ["revTPSS in VASP"], "why": "Our set-up doesn't run it."}, {"methods": ["MS2 in VASP"], "why": "It gave no result. It was stopped before it finished."}, {"methods": ["r²SCAN-L in VASP"], "why": "Our set-up doesn't run it."}, {"methods": ["OFR2 in VASP"], "why": "It gave no result. The electrons did not reach self-consistency."}]}